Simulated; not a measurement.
{"formula": "LaTe", "space_group": "Fm-3m", "property": "sound and Debye temperature", "units": {"Debye temperature": "K"}, "notes": ["The starting structure is a measured one from the Crystallography Open Database, with 2 atoms in the primitive cell.", "A method without structure_from relaxed the crystal itself. Its time sums all of its runs on this crystal, with any search of magnetic orders. A method with structure_from starts from that ground state, whose runs its time leaves out, and so does one with relaxed_again_from, which then relaxes the crystal by its own method. Runs on elements and free atoms, which many crystals share, are mostly left out too. Machines differ, so like runs' times can differ severalfold. K-points are counted before symmetry."], "notes_on_several_methods": [{"methods": ["B3LYP, from the polycrystal's moduli", "PBE0, from the polycrystal's moduli", "r²SCAN0, from the polycrystal's moduli", "r²SCANh, from the polycrystal's moduli"], "note": "With unscreened exchange a metal's shear constants may be further off."}, {"methods": "all", "note": "Those differ slightly, which adds to the error of any difference between the runs, and can by itself fail a check."}], "caution": "Some of these results are doubtful; see the notes after them.", "measured": [{"quantity": "Debye temperature", "value": 175, "conditions": "from the low-temperature heat capacity", "source": "quoted by Vaitheeswaran et al., arXiv:cond-mat/0701778, 2007"}], "calculated": {"hybrid functionals": [{"method": "B3LYP, from the polycrystal's moduli", "program": "dft", "structure_from": "B3LYP", "calculation": "small strains in a hybrid", "notes": ["The DFT code strained the relaxed crystal in B3LYP. Its stresses are corrected for a coarse k-mesh by runs of r²SCAN."], "values": {"Debye temperature": 181}, "minus_measured": {"Debye temperature": 6}, "vCPU_hours": 2.3, "longest_run": "B3LYP single point for the elastic constants (2 atoms, 10×10×10 k-mesh): 2.7 min on 16 vCPUs (AMD EPYC)", "notes_on_the_results": {"notes": ["With 1,000 k-points on the coarse mesh in place of 729, the bulk and shear moduli are 53.4 and 18.3 GPa, and single strains' stiffnesses move by up to 14%."]}}, {"method": "HSE06+D3, from the polycrystal's moduli", "program": "dft", "structure_from": "HSE06+D3", "calculation": "small strains in HSE06", "notes": ["The DFT code strained the relaxed crystal in HSE06+D3. Its stresses are corrected for a coarse k-mesh by runs of r²SCAN+rVV10."], "values": {"Debye temperature": 202}, "minus_measured": {"Debye temperature": 27}, "vCPU_hours": 1.8, "longest_run": "HSE06+D3 single point for the elastic constants (2 atoms, 10×10×10 k-mesh): 3.2 min on 16 vCPUs (Intel Xeon)", "notes_on_the_results": {"notes": ["With 1,000 k-points on the coarse mesh in place of 729, the bulk and shear moduli are 69.0 and 24.8 GPa, and single strains' stiffnesses move by up to 9%."]}}, {"method": "HSE06, from the polycrystal's moduli", "program": "dft", "structure_from": "HSE06", "calculation": "small strains in HSE06", "notes": ["The DFT code strained the relaxed crystal in HSE06. Its stresses are corrected for a coarse k-mesh by runs of r²SCAN."], "values": {"Debye temperature": 193}, "minus_measured": {"Debye temperature": 18}, "vCPU_hours": 1.2, "longest_run": "HSE06 single point for the elastic constants (2 atoms, 10×10×10 k-mesh): 75 s on 16 vCPUs (Intel Xeon)", "notes_on_the_results": {"notes": ["With 1,000 k-points on the coarse mesh in place of 729, the bulk and shear moduli are 60.5 and 22.1 GPa, and single strains' stiffnesses move by up to 7%."]}}, {"method": "HSEsol, from the polycrystal's moduli", "program": "dft", "structure_from": "HSEsol", "calculation": "small strains in a hybrid", "notes": ["The DFT code strained the relaxed crystal in HSEsol. Its stresses are corrected for a coarse k-mesh by runs of r²SCAN."], "values": {"Debye temperature": 198}, "minus_measured": {"Debye temperature": 23}, "vCPU_hours": 1.2, "longest_run": "HSEsol single point for the elastic constants (2 atoms, 10×10×10 k-mesh): 75 s on 16 vCPUs (AMD EPYC)", "notes_on_the_results": {"notes": ["With 1,000 k-points on the coarse mesh in place of 729, the bulk and shear moduli are 65.3 and 23.5 GPa, and single strains' stiffnesses move by up to 7%."]}}, {"method": "PBE0, from the polycrystal's moduli", "program": "dft", "structure_from": "PBE0", "calculation": "small strains in a hybrid", "notes": ["The DFT code strained the relaxed crystal in PBE0. Its stresses are corrected for a coarse k-mesh by runs of r²SCAN."], "values": {"Debye temperature": 188}, "minus_measured": {"Debye temperature": 13}, "vCPU_hours": 1.3, "longest_run": "PBE0 single point for the elastic constants (2 atoms, 10×10×10 k-mesh): 88 s on 16 vCPUs (Intel Xeon)", "notes_on_the_results": {"notes": ["With 1,000 k-points on the coarse mesh in place of 729, the bulk and shear moduli are 61.2 and 19.4 GPa, and single strains' stiffnesses move by up to 24%."]}}, {"method": "r²SCAN0, from the polycrystal's moduli", "program": "dft", "structure_from": "r²SCAN0", "calculation": "small strains in a hybrid", "notes": ["The DFT code strained the relaxed crystal in r²SCAN0. Its stresses are corrected for a coarse k-mesh by runs of r²SCAN."], "values": {"Debye temperature": 192}, "minus_measured": {"Debye temperature": 17}, "vCPU_hours": 2.1, "longest_run": "r²SCAN0 single point for the elastic constants (2 atoms, 10×10×10 k-mesh): 2.5 min on 16 vCPUs (Intel Xeon)", "notes_on_the_results": {"notes": ["With 1,000 k-points on the coarse mesh in place of 729, the bulk and shear moduli are 62.1 and 20.4 GPa, and single strains' stiffnesses move by up to 21%."]}}, {"method": "r²SCANh, from the polycrystal's moduli", "program": "dft", "structure_from": "r²SCANh", "calculation": "small strains in a hybrid", "notes": ["The DFT code strained the relaxed crystal in r²SCANh. Its stresses are corrected for a coarse k-mesh by runs of r²SCAN."], "values": {"Debye temperature": 195}, "minus_measured": {"Debye temperature": 20}, "vCPU_hours": 1.9, "longest_run": "r²SCANh single point for the elastic constants (2 atoms, 10×10×10 k-mesh): 2.5 min on 16 vCPUs (Intel Xeon)", "notes_on_the_results": {"notes": ["With 1,000 k-points on the coarse mesh in place of 729, the bulk and shear moduli are 60.2 and 22.3 GPa, and single strains' stiffnesses move by up to 8%."]}}]}, "notes_on_the_results": {"notes_on_several_methods": [{"methods": "all", "note": "r²SCAN has next to no gap there, so that correction is rough."}]}}